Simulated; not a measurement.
{"formula": "Bi2S3", "space_group": "Pnma", "property": "stiffness", "units": {"bulk modulus": "GPa", "hardness": "GPa"}, "notes": ["Crystals usually soften as they warm, so a modulus that is measured at room temperature tends to lie below the true one at 0 K.", "A hardness depends on the load, and on the sample's defects and grain size.", "The starting structure is a measured one from the Crystallography Open Database, with 20 atoms in the primitive cell.", "A method without structure_from relaxed the crystal itself. Its time sums all of its runs on this crystal, with any search of magnetic orders. A method with structure_from starts from that ground state, whose runs its time leaves out, and so does one with relaxed_again_from, which then relaxes the crystal by its own method. Runs on elements and free atoms, which many crystals share, are mostly left out too. Machines differ, so like runs' times can differ severalfold. K-points are counted before symmetry."], "measured": [{"quantity": "bulk modulus", "value": 36.6, "source": "quoted by Lora da Silva et al., arXiv:2206.01025, 2022"}, {"quantity": "hardness", "value": 1.37, "conditions": "a mean Vickers hardness, by microindentation, on polished sections of the mineral", "source": "Young, thesis, 1961"}], "calculated": {"the local density approximation": [{"method": "LDA", "program": "our DFT code", "structure_from": "LDA", "calculation": "small strains", "values": {"bulk modulus": 46.5}, "minus_measured": {"bulk modulus": 9.9}, "vCPU_hours": 0.63, "longest_run": "Our DFT code, LDA relaxation in a fixed cell for the elastic constants (20 atoms, 40 k-points, 6 steps): 33 s on 16 vCPUs (Intel Xeon)"}], "GGAs": [{"method": "AM05, Hill's mean", "program": "VASP 6.6.1", "structure_from": "AM05", "calculation": "small strains", "values": {"bulk modulus": 26.7}, "minus_measured": {"bulk modulus": -9.9}}, {"method": "AM05, Reuss's bound, as under hydrostatic pressure", "program": "VASP 6.6.1", "structure_from": "AM05", "calculation": "small strains", "values": {"bulk modulus": 22.8}, "minus_measured": {"bulk modulus": -13.8}}, {"method": "PBEsol, Hill's mean", "program": "our DFT code", "structure_from": "PBEsol", "calculation": "small strains", "values": {"bulk modulus": 38.0}, "minus_measured": {"bulk modulus": 1.4}, "vCPU_hours": 0.97, "longest_run": "Our DFT code, PBEsol relaxation in a fixed cell for the elastic constants (20 atoms, 40 k-points, 7 steps): 45 s on 16 vCPUs (Intel Xeon)", "time_is_shared_with": ["PBEsol, Reuss's bound, as under hydrostatic pressure"]}, {"method": "PBEsol, Reuss's bound, as under hydrostatic pressure", "program": "our DFT code", "structure_from": "PBEsol", "calculation": "small strains", "values": {"bulk modulus": 36.1}, "minus_measured": {"bulk modulus": -0.5}, "vCPU_hours": 0.97, "longest_run": "Our DFT code, PBEsol relaxation in a fixed cell for the elastic constants (20 atoms, 40 k-points, 7 steps): 45 s on 16 vCPUs (Intel Xeon)", "time_is_shared_with": ["PBEsol, Hill's mean"]}], "GGAs with dispersion forces": [{"method": "BEEF-vdW, under hydrostatic pressure", "program": "VASP 6.6.1", "structure_from": "BEEF-vdW", "calculation": "a calculation under pressure", "values": {"bulk modulus": 17.2}, "minus_measured": {"bulk modulus": -19.4}}, {"method": "optB86b-vdW, Hill's mean", "program": "VASP 6.6.1", "structure_from": "optB86b-vdW", "calculation": "small strains", "values": {"bulk modulus": 38.1}, "minus_measured": {"bulk modulus": 1.5}}, {"method": "optB86b-vdW, Reuss's bound, as under hydrostatic pressure", "program": "VASP 6.6.1", "structure_from": "optB86b-vdW", "calculation": "small strains", "values": {"bulk modulus": 36.5}, "minus_measured": {"bulk modulus": -0.1}}, {"method": "optB86b-vdW, under hydrostatic pressure", "program": "VASP 6.6.1", "structure_from": "optB86b-vdW", "calculation": "a calculation under pressure", "values": {"bulk modulus": 36.1}, "minus_measured": {"bulk modulus": -0.5}}, {"method": "optB88-vdW, Hill's mean", "program": "VASP 6.6.1", "structure_from": "optB88-vdW", "calculation": "small strains", "values": {"bulk modulus": 35.0}, "minus_measured": {"bulk modulus": -1.6}}, {"method": "optB88-vdW, Reuss's bound, as under hydrostatic pressure", "program": "VASP 6.6.1", "structure_from": "optB88-vdW", "calculation": "small strains", "values": {"bulk modulus": 33.1}, "minus_measured": {"bulk modulus": -3.5}}, {"method": "optB88-vdW, under hydrostatic pressure", "program": "VASP 6.6.1", "structure_from": "optB88-vdW", "calculation": "a calculation under pressure", "values": {"bulk modulus": 32.9}, "minus_measured": {"bulk modulus": -3.7}}, {"method": "PBE+D3", "program": "our DFT code", "structure_from": "PBE+D3", "calculation": "small strains", "values": {"bulk modulus": 41.2}, "minus_measured": {"bulk modulus": 4.6}, "vCPU_hours": 0.88, "longest_run": "Our DFT code, PBE+D3 relaxation in a fixed cell for the elastic constants (20 atoms, 40 k-points, 6 steps): 38 s on 16 vCPUs (Intel Xeon)"}, {"method": "PBE+D3, under hydrostatic pressure", "program": "our DFT code", "structure_from": "PBE+D3", "calculation": "a calculation under pressure", "values": {"bulk modulus": 40.2}, "minus_measured": {"bulk modulus": 3.6}, "vCPU_hours": 1.7, "longest_run": "Our DFT code, PBE+D3 relaxation in a fixed cell (20 atoms, 90 k-points, 6 steps): 68 s on 16 vCPUs (Intel Xeon)"}, {"method": "rev-vdW-DF2, Hill's mean", "program": "VASP 6.6.1", "structure_from": "rev-vdW-DF2", "calculation": "small strains", "values": {"bulk modulus": 36.8}, "minus_measured": {"bulk modulus": 0.2}}, {"method": "rev-vdW-DF2, Reuss's bound, as under hydrostatic pressure", "program": "VASP 6.6.1", "structure_from": "rev-vdW-DF2", "calculation": "small strains", "values": {"bulk modulus": 35.2}, "minus_measured": {"bulk modulus": -1.4}}, {"method": "rev-vdW-DF2, under hydrostatic pressure", "program": "VASP 6.6.1", "structure_from": "rev-vdW-DF2", "calculation": "a calculation under pressure", "values": {"bulk modulus": 34.9}, "minus_measured": {"bulk modulus": -1.7}}, {"method": "revPBE+D3", "program": "our DFT code", "structure_from": "revPBE+D3", "calculation": "small strains", "values": {"bulk modulus": 47.7}, "minus_measured": {"bulk modulus": 11.1}, "vCPU_hours": 0.73, "longest_run": "Our DFT code, revPBE+D3 relaxation in a fixed cell for the elastic constants (20 atoms, 40 k-points, 6 steps): 34 s on 16 vCPUs (Intel Xeon)"}, {"method": "revPBE+D3, under hydrostatic pressure", "program": "our DFT code", "structure_from": "revPBE+D3", "calculation": "a calculation under pressure", "values": {"bulk modulus": 47.4}, "minus_measured": {"bulk modulus": 10.8}, "vCPU_hours": 2.0, "longest_run": "Our DFT code, revPBE+D3 relaxation in a fixed cell (20 atoms, 90 k-points, 5 steps): 84 s on 16 vCPUs (Intel Xeon)"}, {"method": "rVV10, Hill's mean", "program": "VASP 6.6.1", "structure_from": "rVV10", "calculation": "small strains", "values": {"bulk modulus": 37.0}, "minus_measured": {"bulk modulus": 0.4}}, {"method": "rVV10, Reuss's bound, as under hydrostatic pressure", "program": "VASP 6.6.1", "structure_from": "rVV10", "calculation": "small strains", "values": {"bulk modulus": 35.5}, "minus_measured": {"bulk modulus": -1.1}}, {"method": "rVV10, under hydrostatic pressure", "program": "VASP 6.6.1", "structure_from": "rVV10", "calculation": "a calculation under pressure", "values": {"bulk modulus": 35.7}, "minus_measured": {"bulk modulus": -0.9}}, {"method": "vdW-DF-cx, Hill's mean", "program": "VASP 6.6.1", "structure_from": "vdW-DF-cx", "calculation": "small strains", "values": {"bulk modulus": 41.3}, "minus_measured": {"bulk modulus": 4.7}}, {"method": "vdW-DF-cx, Reuss's bound, as under hydrostatic pressure", "program": "VASP 6.6.1", "structure_from": "vdW-DF-cx", "calculation": "small strains", "values": {"bulk modulus": 40.1}, "minus_measured": {"bulk modulus": 3.5}}, {"method": "vdW-DF-cx, under hydrostatic pressure", "program": "VASP 6.6.1", "structure_from": "vdW-DF-cx", "calculation": "a calculation under pressure", "values": {"bulk modulus": 40.5}, "minus_measured": {"bulk modulus": 3.9}}, {"method": "vdW-DF2, under hydrostatic pressure", "program": "VASP 6.6.1", "structure_from": "vdW-DF2", "calculation": "a calculation under pressure", "values": {"bulk modulus": 21.2}, "minus_measured": {"bulk modulus": -15.4}}, {"method": "vdW-DF3-opt2, Hill's mean", "program": "VASP 6.6.1", "structure_from": "vdW-DF3-opt2", "calculation": "small strains", "values": {"bulk modulus": 38.7}, "minus_measured": {"bulk modulus": 2.1}}, {"method": "vdW-DF3-opt2, Reuss's bound, as under hydrostatic pressure", "program": "VASP 6.6.1", "structure_from": "vdW-DF3-opt2", "calculation": "small strains", "values": {"bulk modulus": 37.3}, "minus_measured": {"bulk modulus": 0.7}}, {"method": "vdW-DF3-opt2, under hydrostatic pressure", "program": "VASP 6.6.1", "structure_from": "vdW-DF3-opt2", "calculation": "a calculation under pressure", "values": {"bulk modulus": 37.0}, "minus_measured": {"bulk modulus": 0.4}}], "meta-GGAs": [{"method": "MS2, Hill's mean", "program": "VASP 6.6.1", "structure_from": "MS2", "calculation": "small strains", "values": {"bulk modulus": 30.5}, "minus_measured": {"bulk modulus": -6.1}}, {"method": "MS2, Reuss's bound, as under hydrostatic pressure", "program": "VASP 6.6.1", "structure_from": "MS2", "calculation": "small strains", "values": {"bulk modulus": 27.2}, "minus_measured": {"bulk modulus": -9.4}}, {"method": "OFR2, Hill's mean", "program": "VASP 6.6.1", "structure_from": "OFR2", "calculation": "small strains", "values": {"bulk modulus": 33.2}, "minus_measured": {"bulk modulus": -3.4}}, {"method": "OFR2, Reuss's bound, as under hydrostatic pressure", "program": "VASP 6.6.1", "structure_from": "OFR2", "calculation": "small strains", "values": {"bulk modulus": 30.2}, "minus_measured": {"bulk modulus": -6.4}}, {"method": "revTPSS, Hill's mean", "program": "VASP 6.6.1", "structure_from": "revTPSS", "calculation": "small strains", "values": {"bulk modulus": 32.8}, "minus_measured": {"bulk modulus": -3.8}}, {"method": "revTPSS, Reuss's bound, as under hydrostatic pressure", "program": "VASP 6.6.1", "structure_from": "revTPSS", "calculation": "small strains", "values": {"bulk modulus": 30.6}, "minus_measured": {"bulk modulus": -6.0}}, {"method": "r²SCAN+D3, Hill's mean", "program": "our DFT code", "structure_from": "r²SCAN+D3", "calculation": "small strains", "values": {"bulk modulus": 35.4}, "minus_measured": {"bulk modulus": -1.2}, "vCPU_hours": 1.5, "longest_run": "Our DFT code, r²SCAN+D3 relaxation in a fixed cell for the elastic constants (20 atoms, 40 k-points, 7 steps): 67 s on 16 vCPUs (AMD EPYC)", "time_is_shared_with": ["r²SCAN+D3, Reuss's bound, as under hydrostatic pressure"]}, {"method": "r²SCAN+D3, Reuss's bound, as under hydrostatic pressure", "program": "our DFT code", "structure_from": "r²SCAN+D3", "calculation": "small strains", "values": {"bulk modulus": 33.0}, "minus_measured": {"bulk modulus": -3.6}, "vCPU_hours": 1.5, "longest_run": "Our DFT code, r²SCAN+D3 relaxation in a fixed cell for the elastic constants (20 atoms, 40 k-points, 7 steps): 67 s on 16 vCPUs (AMD EPYC)", "time_is_shared_with": ["r²SCAN+D3, Hill's mean"]}, {"method": "r²SCAN+D3, under hydrostatic pressure", "program": "our DFT code", "structure_from": "r²SCAN+D3", "calculation": "a calculation under pressure", "values": {"bulk modulus": 32.9}, "minus_measured": {"bulk modulus": -3.7}, "vCPU_hours": 3.5, "longest_run": "Our DFT code, r²SCAN+D3 relaxation in a fixed cell (20 atoms, 90 k-points, 7 steps): 3.2 min on 16 vCPUs (Intel Xeon)"}, {"method": "r²SCAN+D4, Hill's mean", "program": "our DFT code", "structure_from": "r²SCAN+D4", "calculation": "small strains", "values": {"bulk modulus": 33.8}, "minus_measured": {"bulk modulus": -2.8}, "vCPU_hours": 1.3, "longest_run": "Our DFT code, r²SCAN+D4 relaxation in a fixed cell for the elastic constants (20 atoms, 40 k-points, 7 steps): 64 s on 16 vCPUs (Intel Xeon)", "time_is_shared_with": ["r²SCAN+D4, Reuss's bound, as under hydrostatic pressure"]}, {"method": "r²SCAN+D4, Reuss's bound, as under hydrostatic pressure", "program": "our DFT code", "structure_from": "r²SCAN+D4", "calculation": "small strains", "values": {"bulk modulus": 31.2}, "minus_measured": {"bulk modulus": -5.4}, "vCPU_hours": 1.3, "longest_run": "Our DFT code, r²SCAN+D4 relaxation in a fixed cell for the elastic constants (20 atoms, 40 k-points, 7 steps): 64 s on 16 vCPUs (Intel Xeon)", "time_is_shared_with": ["r²SCAN+D4, Hill's mean"]}, {"method": "r²SCAN+D4, under hydrostatic pressure", "program": "our DFT code", "structure_from": "r²SCAN+D4", "calculation": "a calculation under pressure", "values": {"bulk modulus": 30.9}, "minus_measured": {"bulk modulus": -5.7}, "vCPU_hours": 2.4, "longest_run": "Our DFT code, r²SCAN+D4 relaxation in a fixed cell (20 atoms, 84 k-points, 4 steps): 1.9 min on 16 vCPUs (Intel Xeon)"}, {"method": "r²SCAN+rVV10, Hill's mean", "program": "our DFT code", "structure_from": "r²SCAN+rVV10", "calculation": "small strains", "values": {"bulk modulus": 36.2}, "minus_measured": {"bulk modulus": -0.4}, "vCPU_hours": 2.7, "longest_run": "Our DFT code, r²SCAN+rVV10 relaxation in a fixed cell for the elastic constants (20 atoms, 40 k-points, 7 steps): 2.8 min on 16 vCPUs (Intel Xeon)", "time_is_shared_with": ["r²SCAN+rVV10, Reuss's bound, as under hydrostatic pressure"]}, {"method": "r²SCAN+rVV10, Reuss's bound at 300 K", "program": "Our DFT code; the learned potential PET-OMAD; the learned potential PET-MAD; the learned potential PET-OMat", "structure_from": "r²SCAN+rVV10", "calculation": "quasi-harmonic phonons", "notes": ["Learned potentials only chose its wavevectors and screened its stability."], "values": {"bulk modulus": 30.5}, "details": {"bulk modulus": "and 34.1 at 0 K without vibrations"}, "minus_measured": {"bulk modulus": -6.1}, "vCPU_hours": 408, "longest_run": "Our DFT code, r²SCAN+rVV10 single point (120 atoms, 12 k-points): 34 min on 16 vCPUs (Intel Xeon)", "notes_on_the_results": {"notes": ["In DFT the crystal is stable at the wavevectors that were calculated, at the volume that it has at rest. It is stable throughout the zone in the learned potential PET-OMAD, on a structure that the potential relaxed and DFT didn't. But in the learned potentials PET-MAD and PET-OMat, which relax the structure in place of DFT, the crystal has imaginary modes of 13i and 13i cm⁻¹ at rest or under a slight strain."]}}, {"method": "r²SCAN+rVV10, Reuss's bound, as under hydrostatic pressure", "program": "our DFT code", "structure_from": "r²SCAN+rVV10", "calculation": "small strains", "values": {"bulk modulus": 33.9}, "minus_measured": {"bulk modulus": -2.7}, "vCPU_hours": 2.7, "longest_run": "Our DFT code, r²SCAN+rVV10 relaxation in a fixed cell for the elastic constants (20 atoms, 40 k-points, 7 steps): 2.8 min on 16 vCPUs (Intel Xeon)", "time_is_shared_with": ["r²SCAN+rVV10, Hill's mean"]}, {"method": "r²SCAN+rVV10, under hydrostatic pressure", "program": "our DFT code", "structure_from": "r²SCAN+rVV10", "calculation": "a calculation under pressure", "values": {"bulk modulus": 33.7}, "minus_measured": {"bulk modulus": -2.9}, "vCPU_hours": 5.7, "longest_run": "Our DFT code, r²SCAN+rVV10 relaxation in a fixed cell (20 atoms, 90 k-points, 7 steps): 4.0 min on 16 vCPUs (Intel Xeon)"}, {"method": "r²SCAN, Hill's mean", "program": "our DFT code", "structure_from": "r²SCAN", "calculation": "small strains", "values": {"bulk modulus": 27.9}, "minus_measured": {"bulk modulus": -8.7}, "vCPU_hours": 1.8, "longest_run": "Our DFT code, r²SCAN relaxation in a fixed cell for the elastic constants (20 atoms, 40 k-points, 6 steps): 1.8 min on 16 vCPUs (Intel Xeon)", "time_is_shared_with": ["r²SCAN, Reuss's bound, as under hydrostatic pressure"]}, {"method": "r²SCAN, Hill's mean", "program": "VASP 6.6.1", "structure_from": "r²SCAN", "calculation": "small strains", "values": {"bulk modulus": 27.7}, "minus_measured": {"bulk modulus": -8.9}}, {"method": "r²SCAN, Reuss's bound, as under hydrostatic pressure", "program": "our DFT code", "structure_from": "r²SCAN", "calculation": "small strains", "values": {"bulk modulus": 24.4}, "minus_measured": {"bulk modulus": -12.2}, "vCPU_hours": 1.8, "longest_run": "Our DFT code, r²SCAN relaxation in a fixed cell for the elastic constants (20 atoms, 40 k-points, 6 steps): 1.8 min on 16 vCPUs (Intel Xeon)", "time_is_shared_with": ["r²SCAN, Hill's mean"]}, {"method": "r²SCAN, Reuss's bound, as under hydrostatic pressure", "program": "VASP 6.6.1", "structure_from": "r²SCAN", "calculation": "small strains", "values": {"bulk modulus": 24.1}, "minus_measured": {"bulk modulus": -12.5}}], "hybrid functionals": [{"method": "HSE06+D3", "program": "our DFT code", "structure_from": "HSE06+D3", "calculation": "small strains in HSE06", "notes": ["Our DFT code strained the relaxed crystal in HSE06+D3. Its stresses are corrected for a coarse k-mesh by runs of r²SCAN+rVV10."], "values": {"bulk modulus": 44.7}, "minus_measured": {"bulk modulus": 8.1}, "vCPU_hours": 24, "longest_run": "Our DFT code, HSE06+D3 relaxation in a fixed cell for the elastic constants (20 atoms, 12 k-points, 7 steps): 21 min on 16 vCPUs (Intel Xeon)"}, {"method": "HSEsol, Hill's mean", "program": "our DFT code", "structure_from": "HSEsol", "calculation": "small strains in a hybrid", "notes": ["Our DFT code strained the relaxed crystal in HSEsol. Its stresses are corrected for a coarse k-mesh by runs of r²SCAN."], "values": {"bulk modulus": 33.5}, "minus_measured": {"bulk modulus": -3.1}, "vCPU_hours": 13, "longest_run": "Our DFT code, HSEsol relaxation in a fixed cell for the elastic constants (20 atoms, 12 k-points, 6 steps): 10 min on 16 vCPUs (AMD EPYC)", "time_is_shared_with": ["HSEsol, Reuss's bound, as under hydrostatic pressure"]}, {"method": "HSEsol, Reuss's bound, as under hydrostatic pressure", "program": "our DFT code", "structure_from": "HSEsol", "calculation": "small strains in a hybrid", "notes": ["Our DFT code strained the relaxed crystal in HSEsol. Its stresses are corrected for a coarse k-mesh by runs of r²SCAN."], "values": {"bulk modulus": 30.2}, "minus_measured": {"bulk modulus": -6.4}, "vCPU_hours": 13, "longest_run": "Our DFT code, HSEsol relaxation in a fixed cell for the elastic constants (20 atoms, 12 k-points, 6 steps): 10 min on 16 vCPUs (AMD EPYC)", "time_is_shared_with": ["HSEsol, Hill's mean"]}, {"method": "PBE0, Hill's mean", "program": "our DFT code", "structure_from": "PBE0", "calculation": "small strains in a hybrid", "notes": ["Our DFT code strained the relaxed crystal in PBE0. Its stresses are corrected for a coarse k-mesh by runs of r²SCAN."], "values": {"bulk modulus": 24.2}, "minus_measured": {"bulk modulus": -12.4}, "vCPU_hours": 15, "longest_run": "Our DFT code, PBE0 relaxation in a fixed cell for the elastic constants (20 atoms, 12 k-points, 5 steps): 12 min on 16 vCPUs (Intel Xeon)", "time_is_shared_with": ["PBE0, Reuss's bound, as under hydrostatic pressure"]}, {"method": "PBE0, Reuss's bound, as under hydrostatic pressure", "program": "our DFT code", "structure_from": "PBE0", "calculation": "small strains in a hybrid", "notes": ["Our DFT code strained the relaxed crystal in PBE0. Its stresses are corrected for a coarse k-mesh by runs of r²SCAN."], "values": {"bulk modulus": 19.8}, "minus_measured": {"bulk modulus": -16.8}, "vCPU_hours": 15, "longest_run": "Our DFT code, PBE0 relaxation in a fixed cell for the elastic constants (20 atoms, 12 k-points, 5 steps): 12 min on 16 vCPUs (Intel Xeon)", "time_is_shared_with": ["PBE0, Hill's mean"]}, {"method": "r²SCAN0, Hill's mean", "program": "our DFT code", "structure_from": "r²SCAN0", "calculation": "small strains in a hybrid", "notes": ["Our DFT code strained the relaxed crystal in r²SCAN0. Its stresses are corrected for a coarse k-mesh by runs of r²SCAN."], "values": {"bulk modulus": 27.6}, "minus_measured": {"bulk modulus": -9.0}, "vCPU_hours": 14, "longest_run": "Our DFT code, r²SCAN0 relaxation in a fixed cell for the elastic constants (20 atoms, 12 k-points, 4 steps): 11 min on 16 vCPUs (Intel Xeon)", "time_is_shared_with": ["r²SCAN0, Reuss's bound, as under hydrostatic pressure"]}, {"method": "r²SCAN0, Reuss's bound, as under hydrostatic pressure", "program": "our DFT code", "structure_from": "r²SCAN0", "calculation": "small strains in a hybrid", "notes": ["Our DFT code strained the relaxed crystal in r²SCAN0. Its stresses are corrected for a coarse k-mesh by runs of r²SCAN."], "values": {"bulk modulus": 23.8}, "minus_measured": {"bulk modulus": -12.8}, "vCPU_hours": 14, "longest_run": "Our DFT code, r²SCAN0 relaxation in a fixed cell for the elastic constants (20 atoms, 12 k-points, 4 steps): 11 min on 16 vCPUs (Intel Xeon)", "time_is_shared_with": ["r²SCAN0, Hill's mean"]}, {"method": "r²SCANh, Hill's mean", "program": "our DFT code", "structure_from": "r²SCANh", "calculation": "small strains in a hybrid", "notes": ["Our DFT code strained the relaxed crystal in r²SCANh. Its stresses are corrected for a coarse k-mesh by runs of r²SCAN."], "values": {"bulk modulus": 28.2}, "minus_measured": {"bulk modulus": -8.4}, "vCPU_hours": 16, "longest_run": "Our DFT code, r²SCANh relaxation in a fixed cell for the elastic constants (20 atoms, 12 k-points, 5 steps): 13 min on 16 vCPUs (Intel Xeon)", "time_is_shared_with": ["r²SCANh, Reuss's bound, as under hydrostatic pressure"]}, {"method": "r²SCANh, Reuss's bound, as under hydrostatic pressure", "program": "our DFT code", "structure_from": "r²SCANh", "calculation": "small strains in a hybrid", "notes": ["Our DFT code strained the relaxed crystal in r²SCANh. Its stresses are corrected for a coarse k-mesh by runs of r²SCAN."], "values": {"bulk modulus": 24.7}, "minus_measured": {"bulk modulus": -11.9}, "vCPU_hours": 16, "longest_run": "Our DFT code, r²SCANh relaxation in a fixed cell for the elastic constants (20 atoms, 12 k-points, 5 steps): 13 min on 16 vCPUs (Intel Xeon)", "time_is_shared_with": ["r²SCANh, Hill's mean"]}], "the RPA": [{"method": "RPA", "program": "VASP 6.6.1; our DFT code", "structure_from": "r²SCAN+rVV10", "calculation": "the RPA on the bulk modulus", "qualified_as": {"bulk modulus": "Reuss's bound; only a stand-in for this quantity"}, "uncertainty_of_the_calculation": {"bulk modulus": 4.2}, "values": {"bulk modulus": 35.8}}]}, "without_a_value": [{"methods": ["AFQMC on the volume"], "why": "Our set-up doesn't run it: Its primitive cell has 112 electrons to be walked, so only one primitive cell fits within the 168 for which a run is given memory here. That leaves a repeat of at most 4.00 Å along one axis, where AFQMC needs 4.45 Å here, or 1.5 times the cube root of the volume per atom."}, {"methods": ["quasi-harmonic phonons (functional: PBEsol)"], "why": "Our set-up doesn't run it: A crystal of layers, chains or molecules needs r2SCAN for its expansion, since that comes with the dispersion that holds them together."}, {"methods": ["quasi-harmonic phonons in a learned potential (potential: PET-MAD)", "quasi-harmonic phonons in a learned potential (potential: PET-OMAD)", "quasi-harmonic phonons in a learned potential (potential: PET-OMat)"], "why": "Our set-up doesn't run it: These potentials have no dispersion, so they give no expansion for a crystal of layers, chains or molecules."}, {"methods": ["small strains, on RPBE in our DFT code", "small strains, on revPBE in our DFT code", "small strains, on BEEF-vdW in VASP", "small strains, on LAK in VASP"], "why": "It ran, and gave no value of this that we count. Its report says: The crystal is mechanically unstable, and has no moduli: the strain ε₆ lowers its energy. That strain's stiffness is so near zero that a small error could reverse this."}, {"methods": ["small strains, on BLYP in our DFT code", "small strains, on vdW-DF2 in VASP", "small strains, on PBE in our DFT code", "small strains in a hybrid, on B3LYP in our DFT code"], "why": "It ran, and gave no value of this that we count. Its report says: The crystal is mechanically unstable, and has no moduli: the strain ε₆ lowers its energy."}, {"methods": ["small strains, on SCAN in VASP"], "why": "It ran, and gave no value of this that we count. Its report says: Stiffness: no reliable result. Two cells with opposite strains lie on average 0.04 meV per atom lower than they would if their stress were linear in the strain, so the stresses give no reliable elastic constants. That happens where the atoms are about to shift off their places, and any strain of that kind tips them."}]}